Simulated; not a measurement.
{"formula": "Pt", "space_group": "Fm-3m", "property": "Sommerfeld coefficient", "units": {"Sommerfeld coefficient": "mJ/(mol K²)"}, "notes": ["A measured coefficient includes the enhancement of the electrons' mass by phonons and by spin fluctuations.", "The measured volume is a single paper's, mostly at room temperature, and other papers' can differ from it by 1 or 2%.", "A value from a ground state's bands leaves out spin–orbit coupling.", "The starting structure is a measured one from the Crystallography Open Database, with 1 atom in the primitive cell.", "Each ground state has the lowest of a few collinear magnetic orders, which needn't be the real crystal's.", "A method without structure_from relaxed the crystal itself. Its time sums all of its runs on this crystal, with any search of magnetic orders. A method with structure_from starts from that ground state, whose runs its time leaves out, and so does one with relaxed_again_from, which then relaxes the crystal by its own method. Runs on elements and free atoms, which many crystals share, are mostly left out too. Machines differ, so like runs' times can differ severalfold. K-points are counted before symmetry."], "measured": [{"quantity": "Sommerfeld coefficient", "value": 6.55, "conditions": "from measured heat capacities", "source": "assessed by Furukawa et al., Journal of Physical and Chemical Reference Data, 1974"}], "calculated": {"the local density approximation": [{"method": "LDA's bands alone, averaged over about 0.1 eV", "program": "our DFT code", "values": {"Sommerfeld coefficient": 4.43}, "minus_measured": {"Sommerfeld coefficient": -2.12}, "volume_above_measured_percent": -2.1, "magnetic_order": "none", "vCPU_hours": 0.026, "longest_run": "Our DFT code, LDA single point (2 atoms, 2,048 k-points, spin-polarised, light settings): 5 s on 4 vCPUs (Intel Xeon)"}], "GGAs": [{"method": "AM05's bands alone, averaged over about 0.1 eV", "program": "VASP 6.6.1", "values": {"Sommerfeld coefficient": 4.49}, "minus_measured": {"Sommerfeld coefficient": -2.06}, "volume_above_measured_percent": -1.0, "magnetic_order": "none"}, {"method": "BLYP's bands alone, averaged over about 0.1 eV", "program": "our DFT code", "values": {"Sommerfeld coefficient": 5.44}, "minus_measured": {"Sommerfeld coefficient": -1.11}, "volume_above_measured_percent": 10.3, "magnetic_order": "none", "vCPU_hours": 0.024, "longest_run": "Our DFT code, BLYP single point (2 atoms, 1,728 k-points, spin-polarised, light settings): 5 s on 4 vCPUs (AMD EPYC)"}, {"method": "PBE's bands alone, averaged over about 0.1 eV", "program": "our DFT code", "values": {"Sommerfeld coefficient": 4.93}, "minus_measured": {"Sommerfeld coefficient": -1.62}, "volume_above_measured_percent": 3.7, "magnetic_order": "none", "vCPU_hours": 0.022, "longest_run": "Our DFT code, PBE single point (2 atoms, 1,728 k-points, spin-polarised, light settings): 4 s on 4 vCPUs (AMD EPYC)"}, {"method": "PBEsol's bands alone, averaged over about 0.1 eV", "program": "our DFT code", "values": {"Sommerfeld coefficient": 4.57}, "minus_measured": {"Sommerfeld coefficient": -1.98}, "volume_above_measured_percent": -0.3, "magnetic_order": "none", "vCPU_hours": 0.021, "longest_run": "Our DFT code, PBEsol single point (2 atoms, 2,048 k-points, spin-polarised, light settings): 4 s on 4 vCPUs (AMD EPYC)"}, {"method": "revPBE's bands alone, averaged over about 0.1 eV", "program": "our DFT code", "values": {"Sommerfeld coefficient": 5.04}, "minus_measured": {"Sommerfeld coefficient": -1.51}, "volume_above_measured_percent": 5.0, "magnetic_order": "none", "vCPU_hours": 0.021, "longest_run": "Our DFT code, revPBE single point (2 atoms, 1,728 k-points, spin-polarised, light settings): 4 s on 4 vCPUs (AMD EPYC)"}, {"method": "RPBE's bands alone, averaged over about 0.1 eV", "program": "our DFT code", "values": {"Sommerfeld coefficient": 5.08}, "minus_measured": {"Sommerfeld coefficient": -1.47}, "volume_above_measured_percent": 5.5, "magnetic_order": "none", "vCPU_hours": 0.021, "longest_run": "Our DFT code, RPBE relaxation (1 atom, 23×23×23 k-mesh, 4 steps): 4 s on 4 vCPUs (AMD EPYC)"}], "GGAs with dispersion forces": [{"method": "BEEF-vdW's bands alone, averaged over about 0.1 eV", "program": "VASP 6.6.1", "qualified_as": {"Sommerfeld coefficient": "in its own ferromagnetic order"}, "values": {"Sommerfeld coefficient": 4.66}, "minus_measured": {"Sommerfeld coefficient": -1.89}, "volume_above_measured_percent": 5.9, "magnetic_order": "ferromagnetic, undecided"}, {"method": "optB86b-vdW's bands alone, averaged over about 0.1 eV", "program": "VASP 6.6.1", "values": {"Sommerfeld coefficient": 4.72}, "minus_measured": {"Sommerfeld coefficient": -1.83}, "volume_above_measured_percent": 1.9, "magnetic_order": "none"}, {"method": "optB88-vdW's bands alone, averaged over about 0.1 eV", "program": "VASP 6.6.1", "values": {"Sommerfeld coefficient": 4.91}, "minus_measured": {"Sommerfeld coefficient": -1.64}, "volume_above_measured_percent": 4.3, "magnetic_order": "none"}, {"method": "PBE+D3's bands alone, averaged over about 0.1 eV", "program": "our DFT code", "values": {"Sommerfeld coefficient": 4.64}, "minus_measured": {"Sommerfeld coefficient": -1.91}, "volume_above_measured_percent": 0.5, "magnetic_order": "none", "vCPU_hours": 0.023, "longest_run": "Our DFT code, PBE+D3 single point (2 atoms, 1,728 k-points, spin-polarised, light settings): 4 s on 4 vCPUs (AMD EPYC)"}, {"method": "rev-vdW-DF2's bands alone, averaged over about 0.1 eV", "program": "VASP 6.6.1", "values": {"Sommerfeld coefficient": 4.74}, "minus_measured": {"Sommerfeld coefficient": -1.81}, "volume_above_measured_percent": 2.2, "magnetic_order": "none"}, {"method": "revPBE+D3's bands alone, averaged over about 0.1 eV", "program": "our DFT code", "values": {"Sommerfeld coefficient": 4.51}, "minus_measured": {"Sommerfeld coefficient": -2.04}, "volume_above_measured_percent": -1.2, "magnetic_order": "none", "vCPU_hours": 0.022, "longest_run": "Our DFT code, revPBE+D3 single point (2 atoms, 2,048 k-points, spin-polarised, light settings): 4 s on 4 vCPUs (AMD EPYC)"}, {"method": "rVV10's bands alone, averaged over about 0.1 eV", "program": "VASP 6.6.1", "values": {"Sommerfeld coefficient": 5.13}, "minus_measured": {"Sommerfeld coefficient": -1.42}, "volume_above_measured_percent": 7.5, "magnetic_order": "none"}, {"method": "vdW-DF-cx's bands alone, averaged over about 0.1 eV", "program": "VASP 6.6.1", "values": {"Sommerfeld coefficient": 4.59}, "minus_measured": {"Sommerfeld coefficient": -1.96}, "volume_above_measured_percent": 0.4, "magnetic_order": "none"}, {"method": "vdW-DF2's bands alone, averaged over about 0.1 eV", "program": "VASP 6.6.1", "values": {"Sommerfeld coefficient": 5.81}, "minus_measured": {"Sommerfeld coefficient": -0.74}, "volume_above_measured_percent": 15.3, "magnetic_order": "none"}, {"method": "vdW-DF3-opt2's bands alone, averaged over about 0.1 eV", "program": "VASP 6.6.1", "values": {"Sommerfeld coefficient": 4.71}, "minus_measured": {"Sommerfeld coefficient": -1.84}, "volume_above_measured_percent": 1.9, "magnetic_order": "none"}], "meta-GGAs": [{"method": "LAK's bands alone, averaged over about 0.1 eV", "program": "VASP 6.6.1", "qualified_as": {"Sommerfeld coefficient": "in its own ferromagnetic order"}, "values": {"Sommerfeld coefficient": 2.03}, "minus_measured": {"Sommerfeld coefficient": -4.52}, "volume_above_measured_percent": 7.2, "magnetic_order": "ferromagnetic"}, {"method": "MS2's bands alone, averaged over about 0.1 eV", "program": "VASP 6.6.1", "values": {"Sommerfeld coefficient": 4.36}, "minus_measured": {"Sommerfeld coefficient": -2.19}, "volume_above_measured_percent": -1.1, "magnetic_order": "none"}, {"method": "OFR2's bands alone, averaged over about 0.1 eV", "program": "VASP 6.6.1", "values": {"Sommerfeld coefficient": 4.57}, "minus_measured": {"Sommerfeld coefficient": -1.98}, "volume_above_measured_percent": 0.1, "magnetic_order": "none"}, {"method": "revTPSS's bands alone, averaged over about 0.1 eV", "program": "VASP 6.6.1", "values": {"Sommerfeld coefficient": 4.49}, "minus_measured": {"Sommerfeld coefficient": -2.06}, "volume_above_measured_percent": -0.5, "magnetic_order": "none"}, {"method": "r²SCAN's bands alone, averaged over about 0.1 eV", "program": "our DFT code", "values": {"Sommerfeld coefficient": 4.52}, "minus_measured": {"Sommerfeld coefficient": -2.03}, "volume_above_measured_percent": 1.4, "magnetic_order": "none", "vCPU_hours": 0.056, "longest_run": "Our DFT code, r²SCAN single point (2 atoms, 1,728 k-points, spin-polarised, light settings): 12 s on 4 vCPUs (Intel Xeon)"}, {"method": "r²SCAN's bands alone, averaged over about 0.1 eV", "program": "VASP 6.6.1", "values": {"Sommerfeld coefficient": 4.47}, "minus_measured": {"Sommerfeld coefficient": -2.08}, "volume_above_measured_percent": 1.4, "magnetic_order": "none"}, {"method": "r²SCAN+D3's bands alone, averaged over about 0.1 eV", "program": "our DFT code", "values": {"Sommerfeld coefficient": 4.39}, "minus_measured": {"Sommerfeld coefficient": -2.16}, "volume_above_measured_percent": 0.0, "magnetic_order": "none", "vCPU_hours": 0.044, "longest_run": "Our DFT code, r²SCAN+D3 single point (2 atoms, 2,048 k-points, spin-polarised, light settings): 8 s on 4 vCPUs (AMD EPYC)"}, {"method": "r²SCAN+D4's bands alone, averaged over about 0.1 eV", "program": "our DFT code", "values": {"Sommerfeld coefficient": 4.44}, "minus_measured": {"Sommerfeld coefficient": -2.11}, "volume_above_measured_percent": 0.6, "magnetic_order": "none", "vCPU_hours": 0.047, "longest_run": "Our DFT code, r²SCAN+D4 single point (2 atoms, 1,728 k-points, spin-polarised, light settings): 10 s on 4 vCPUs (AMD EPYC)"}, {"method": "r²SCAN+rVV10's bands alone, averaged over about 0.1 eV", "program": "our DFT code", "values": {"Sommerfeld coefficient": 4.41}, "minus_measured": {"Sommerfeld coefficient": -2.14}, "volume_above_measured_percent": 0.2, "magnetic_order": "none", "vCPU_hours": 0.054, "longest_run": "Our DFT code, r²SCAN+rVV10 single point (2 atoms, 2,048 k-points, spin-polarised, light settings): 10 s on 4 vCPUs (Intel Xeon)"}, {"method": "SCAN's bands alone, averaged over about 0.1 eV", "program": "VASP 6.6.1", "qualified_as": {"Sommerfeld coefficient": "in its own ferromagnetic order"}, "values": {"Sommerfeld coefficient": 3.41}, "minus_measured": {"Sommerfeld coefficient": -3.14}, "volume_above_measured_percent": -0.7, "magnetic_order": "ferromagnetic, undecided"}]}, "without_a_value": [{"methods": ["r²SCAN0 in our DFT code"], "why": "It gave no result. The electrons lost their state as the crystal relaxed in r²SCAN0."}]}